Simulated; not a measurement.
{"formula": "LuCo3", "space_group": "R-3m", "property": "magnetic order and moments", "units": {}, "notes": ["A real order can be non-collinear, or repeat over a longer distance than any of the few arrangements that are calculated.", "The starting structure is a calculated one from the Materials Project, with 12 atoms in the primitive cell.", "Each ground state has the lowest of a few collinear magnetic orders, which needn't be the real crystal's.", "A method without structure_from relaxed the crystal itself. Its time sums all of its runs on this crystal, with any search of magnetic orders. A method with structure_from starts from that ground state, whose runs its time leaves out, and so does one with relaxed_again_from, which then relaxes the crystal by its own method. Runs on elements and free atoms, which many crystals share, are mostly left out too. Machines differ, so like runs' times can differ severalfold. K-points are counted before symmetry."], "measured": [{"quantity": "magnetic order", "value": "ferromagnetic", "source": "quoted by Neznakhin et al., Physical Review B, 2020"}], "calculated": {"the local density approximation": [{"method": "LDA, among collinear orders", "program": "our DFT code", "values": {"magnetic order": "ferromagnetic"}, "vCPU_hours": 2.9, "longest_run": "Our DFT code, LDA single point (12 atoms, 256 k-points, spin-polarised, light settings): 2.8 min on 4 vCPUs (Intel Xeon)"}], "GGAs": [{"method": "AM05, among collinear orders", "program": "VASP 6.6.1", "values": {"magnetic order": "ferromagnetic"}}, {"method": "BLYP, among collinear orders", "program": "our DFT code", "values": {"magnetic order": "ferromagnetic"}, "vCPU_hours": 11, "longest_run": "Our DFT code, BLYP single point, with its SCF unconverged (12 atoms, 196 k-points, spin-polarised, light settings): 14 min on 4 vCPUs (Intel Xeon)"}, {"method": "PBE, among collinear orders", "program": "VASP 6.6.1", "values": {"magnetic order": "ferromagnetic"}}, {"method": "PBE, among collinear orders", "program": "our DFT code", "values": {"magnetic order": "ferromagnetic"}, "vCPU_hours": 9.4, "longest_run": "Our DFT code, PBE single point, with its SCF unconverged (12 atoms, 196 k-points, spin-polarised, light settings): 10 min on 4 vCPUs (Intel Xeon)"}, {"method": "PBEsol, among collinear orders", "program": "our DFT code", "values": {"magnetic order": "ferromagnetic"}, "vCPU_hours": 10, "longest_run": "Our DFT code, PBEsol single point, with its SCF unconverged (12 atoms, 242 k-points, spin-polarised, light settings): 19 min on 4 vCPUs (Intel Xeon)"}, {"method": "PBEsol, among collinear orders", "program": "VASP 6.6.1", "values": {"magnetic order": "ferromagnetic"}}, {"method": "revPBE, among collinear orders", "program": "our DFT code", "values": {"magnetic order": "ferromagnetic"}, "vCPU_hours": 11, "longest_run": "Our DFT code, revPBE single point, with its SCF unconverged (24 atoms, 98 k-points, spin-polarised, light settings): 9.7 min on 4 vCPUs (Intel Xeon)"}, {"method": "RPBE, among collinear orders", "program": "our DFT code", "values": {"magnetic order": "ferromagnetic"}, "vCPU_hours": 13, "longest_run": "Our DFT code, RPBE single point, with its SCF unconverged (12 atoms, 196 k-points, spin-polarised, light settings): 18 min on 4 vCPUs (Intel Xeon)"}], "GGAs with dispersion forces": [{"method": "BEEF-vdW, among collinear orders", "program": "VASP 6.6.1", "values": {"magnetic order": "ferromagnetic"}}, {"method": "optB86b-vdW, among collinear orders", "program": "VASP 6.6.1", "values": {"magnetic order": "ferromagnetic"}}, {"method": "optB88-vdW, among collinear orders", "program": "VASP 6.6.1", "values": {"magnetic order": "ferromagnetic"}}, {"method": "PBE+D3, among collinear orders", "program": "our DFT code", "values": {"magnetic order": "ferromagnetic"}, "vCPU_hours": 7.9, "longest_run": "Our DFT code, PBE+D3 single point, with its SCF unconverged (12 atoms, 196 k-points, spin-polarised, light settings): 8.5 min on 4 vCPUs (Intel Xeon)"}, {"method": "rev-vdW-DF2, among collinear orders", "program": "VASP 6.6.1", "values": {"magnetic order": "ferromagnetic"}}, {"method": "revPBE+D3, among collinear orders", "program": "our DFT code", "values": {"magnetic order": "ferromagnetic"}, "vCPU_hours": 10, "longest_run": "Our DFT code, revPBE+D3 single point, with its SCF unconverged (12 atoms, 196 k-points, spin-polarised, light settings): 14 min on 4 vCPUs (Intel Xeon)"}, {"method": "rVV10, among collinear orders", "program": "VASP 6.6.1", "values": {"magnetic order": "ferromagnetic"}}, {"method": "vdW-DF-cx, among collinear orders", "program": "VASP 6.6.1", "values": {"magnetic order": "ferromagnetic"}}, {"method": "vdW-DF2, among collinear orders", "program": "VASP 6.6.1", "values": {"magnetic order": "ferromagnetic"}}, {"method": "vdW-DF3-opt2, among collinear orders", "program": "VASP 6.6.1", "values": {"magnetic order": "ferromagnetic"}}], "meta-GGAs": [{"method": "LAK, among collinear orders", "program": "VASP 6.6.1", "values": {"magnetic order": "ferromagnetic"}}, {"method": "MS2, among collinear orders", "program": "VASP 6.6.1", "qualified_as": {"magnetic order": "undecided"}, "notes": ["In our tests on magnetic metals, MS2's runs in VASP on one structure settled in states up to 0.17 eV per atom apart."], "values": {"magnetic order": "antiferromagnetic"}}, {"method": "r²SCAN+D3, among collinear orders", "program": "our DFT code", "notes": ["In our tests, without D3, r²SCAN made most magnetic metals' net moments too large, a few by over half. A weak moment can be several times too large, and even a large one may not be real."], "values": {"magnetic order": "ferromagnetic"}, "vCPU_hours": 6.5, "longest_run": "Our DFT code, r²SCAN+D3 single point (12 atoms, 196 k-points, spin-polarised, light settings): 8.5 min on 4 vCPUs (Intel Xeon)"}, {"method": "r²SCAN+D4, among collinear orders", "program": "our DFT code", "notes": ["In our tests, without D4, r²SCAN made most magnetic metals' net moments too large, a few by over half. A weak moment can be several times too large, and even a large one may not be real."], "values": {"magnetic order": "ferromagnetic"}, "vCPU_hours": 6.1, "longest_run": "Our DFT code, r²SCAN+D4 relaxation (12 atoms, 256 k-points, spin-polarised, 9 steps): 3.2 min on 16 vCPUs (Intel Xeon)"}, {"method": "r²SCAN+rVV10, among collinear orders", "program": "our DFT code", "notes": ["In our tests, without rVV10, r²SCAN made most magnetic metals' net moments too large, a few by over half. A weak moment can be several times too large, and even a large one may not be real."], "values": {"magnetic order": "ferromagnetic"}, "vCPU_hours": 7.5, "longest_run": "Our DFT code, r²SCAN+rVV10 single point (12 atoms, 196 k-points, spin-polarised, light settings): 6.8 min on 4 vCPUs (Intel Xeon)"}, {"method": "r²SCAN, among collinear orders", "program": "our DFT code", "notes": ["In our tests r²SCAN made most magnetic metals' net moments too large, a few by over half. A weak moment can be several times too large, and even a large one may not be real."], "values": {"magnetic order": "ferromagnetic"}, "vCPU_hours": 8.1, "longest_run": "Our DFT code, r²SCAN single point (12 atoms, 196 k-points, spin-polarised, light settings): 7.9 min on 16 vCPUs (Intel Xeon)"}, {"method": "r²SCAN, among collinear orders", "program": "VASP 6.6.1", "notes": ["In our tests r²SCAN made most magnetic metals' net moments too large, a few by over half. A weak moment can be several times too large, and even a large one may not be real."], "values": {"magnetic order": "ferromagnetic"}}, {"method": "r²SCAN, among collinear orders", "program": "ABINIT 10.8.3", "qualified_as": {"magnetic order": "undecided"}, "notes": ["In our tests r²SCAN made most magnetic metals' net moments too large, a few by over half. A weak moment can be several times too large, and even a large one may not be real."], "values": {"magnetic order": "ferromagnetic"}}], "hybrid functionals": [{"method": "B3LYP, among a few collinear orders from r²SCAN's search", "program": "our DFT code", "notes": ["In a magnetic alloy or element, B3LYP has several states of the d orbitals, and one of lower symmetry may lie below this one. In our tests in HSE06 one did in four of eight such metals, by 0.04 to 0.21 eV per atom. Opposed spins can themselves lower the symmetry and reach such a state, so the difference between the two orders may be off by as much."], "values": {"magnetic order": "ferromagnetic"}, "vCPU_hours": 93, "longest_run": "Our DFT code, B3LYP relaxation (24 atoms, 49 k-points, spin-polarised, 8 steps): 67 min on 32 vCPUs (AMD EPYC)"}, {"method": "HSE06+D3, among a few collinear orders from r²SCAN's search", "program": "our DFT code", "notes": ["In a magnetic alloy or element, HSE06+D3 has several states of the d orbitals, and one of lower symmetry may lie below this one. In our tests in HSE06 one did in four of eight such metals, by 0.04 to 0.21 eV per atom. Opposed spins can themselves lower the symmetry and reach such a state, so the difference between the two orders may be off by as much."], "values": {"magnetic order": "ferromagnetic"}, "vCPU_hours": 58, "longest_run": "Our DFT code, HSE06+D3 relaxation (24 atoms, 49 k-points, spin-polarised, 6 steps): 48 min on 32 vCPUs (Intel Xeon)"}, {"method": "HSE06, among a few collinear orders from r²SCAN's search", "program": "our DFT code", "qualified_as": {"magnetic order": "its energy against the other sort of order wasn't established"}, "values": {"magnetic order": "ferromagnetic"}, "vCPU_hours": 42, "longest_run": "Our DFT code, HSE06 relaxation (24 atoms, 49 k-points, spin-polarised, 7 steps): 31 min on 32 vCPUs (AMD EPYC)"}, {"method": "HSEsol, among a few collinear orders from r²SCAN's search", "program": "our DFT code", "notes": ["In a magnetic alloy or element, HSEsol has several states of the d orbitals, and one of lower symmetry may lie below this one. In our tests in HSE06 one did in four of eight such metals, by 0.04 to 0.21 eV per atom. Opposed spins can themselves lower the symmetry and reach such a state, so the difference between the two orders may be off by as much."], "values": {"magnetic order": "ferromagnetic"}, "vCPU_hours": 62, "longest_run": "Our DFT code, HSEsol relaxation (24 atoms, 49 k-points, spin-polarised, 7 steps): 52 min on 32 vCPUs (Intel Xeon)"}, {"method": "PBE0, among a few collinear orders from r²SCAN's search", "program": "our DFT code", "qualified_as": {"magnetic order": "its energy against the other sort of order wasn't established"}, "values": {"magnetic order": "ferromagnetic"}, "vCPU_hours": 102, "longest_run": "Our DFT code, PBE0 single point (24 atoms, 49 k-points, spin-polarised): 67 min on 32 vCPUs (Intel Xeon)"}, {"method": "r²SCAN0, among a few collinear orders from r²SCAN's search", "program": "our DFT code", "notes": ["In a magnetic alloy or element, r²SCAN0 has several states of the d orbitals, and one of lower symmetry may lie below this one. In our tests in HSE06 one did in four of eight such metals, by 0.04 to 0.21 eV per atom. Opposed spins can themselves lower the symmetry and reach such a state, so the difference between the two orders may be off by as much."], "values": {"magnetic order": "ferromagnetic"}, "vCPU_hours": 92, "longest_run": "Our DFT code, r²SCAN0 relaxation (12 atoms, 98 k-points, spin-polarised, 9 steps): 52 min on 32 vCPUs (Intel Xeon)"}, {"method": "r²SCANh, among a few collinear orders from r²SCAN's search", "program": "our DFT code", "notes": ["In a magnetic alloy or element, r²SCANh has several states of the d orbitals, and one of lower symmetry may lie below this one. In our tests in HSE06 one did in four of eight such metals, by 0.04 to 0.21 eV per atom. Opposed spins can themselves lower the symmetry and reach such a state, so the difference between the two orders may be off by as much."], "values": {"magnetic order": "ferromagnetic"}, "vCPU_hours": 82, "longest_run": "Our DFT code, r²SCANh relaxation (24 atoms, 49 k-points, spin-polarised, 6 steps): 62 min on 32 vCPUs (Intel Xeon)"}]}, "without_a_value": [{"methods": ["PBE+U in our DFT code"], "why": "Our set-up doesn't run it: PBE+U's Hubbard U and elements' energies were fitted to oxides, and don't hold in an alloy."}, {"methods": ["SCAN in VASP"], "why": "Our set-up doesn't run it."}, {"methods": ["revTPSS in VASP"], "why": "Our set-up doesn't run it."}, {"methods": ["r²SCAN-L in VASP"], "why": "Our set-up doesn't run it."}, {"methods": ["OFR2 in VASP"], "why": "It gave no result. The electrons did not reach self-consistency."}]}